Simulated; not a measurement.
{"formula": "EuCd2P2", "space_group": "P-3m1", "property": "magnetic order and moments", "units": {}, "notes": ["A real order can be non-collinear, or repeat over a longer distance than any of the few arrangements that are calculated.", "A calculated order is given here only by its sort, so an antiferromagnetic one may have another pattern than the measured one.", "The starting structure is a calculated one from the Materials Project, with 5 atoms in the primitive cell.", "Each ground state has the lowest of a few collinear magnetic orders, which needn't be the real crystal's.", "A method without structure_from relaxed the crystal itself. Its time sums all of its runs on this crystal, with any search of magnetic orders. A method with structure_from starts from that ground state, whose runs its time leaves out, and so does one with relaxed_again_from, which then relaxes the crystal by its own method. Runs on elements and free atoms, which many crystals share, are mostly left out too. Machines differ, so like runs' times can differ severalfold. K-points are counted before symmetry."], "measured": [{"quantity": "magnetic order", "value": "antiferromagnetic", "conditions": "in an A-type pattern with k = (0, 0, 1/2), by resonant x-ray scattering, at low temperature", "source": "Sunko et al., arXiv:2208.05499, 2022"}], "calculated": {"the local density approximation": [{"method": "LDA, among collinear orders", "program": "our DFT code", "values": {"magnetic order": "ferromagnetic"}, "vCPU_hours": 0.48, "longest_run": "Our DFT code, LDA single point (20 atoms, 144 k-points, spin-polarised, light settings): 22 s on 16 vCPUs (AMD EPYC)"}], "GGAs": [{"method": "AM05, among collinear orders", "program": "VASP 6.6.1", "qualified_as": {"magnetic order": "undecided"}, "values": {"magnetic order": "ferromagnetic"}}, {"method": "BLYP, among collinear orders", "program": "our DFT code", "qualified_as": {"magnetic order": "undecided"}, "values": {"magnetic order": "ferromagnetic"}, "vCPU_hours": 0.26, "longest_run": "Our DFT code, BLYP single point with band energies (5 atoms, 900 k-points, bands at 237 k-points, spin-polarised): 20 s on 16 vCPUs (AMD EPYC)"}, {"method": "PBE, among collinear orders", "program": "VASP 6.6.1", "qualified_as": {"magnetic order": "undecided"}, "values": {"magnetic order": "ferromagnetic"}}, {"method": "PBE, among collinear orders", "program": "our DFT code", "qualified_as": {"magnetic order": "undecided"}, "values": {"magnetic order": "ferromagnetic"}, "vCPU_hours": 0.37, "longest_run": "Our DFT code, PBE single point (5 atoms, 1,176 k-points, spin-polarised): 15 s on 4 vCPUs (AMD EPYC)"}, {"method": "PBEsol, among collinear orders", "program": "our DFT code", "values": {"magnetic order": "ferromagnetic"}, "vCPU_hours": 0.39, "longest_run": "Our DFT code, PBEsol single point (5 atoms, 1,176 k-points, spin-polarised): 14 s on 4 vCPUs (AMD EPYC)"}, {"method": "PBEsol, among collinear orders", "program": "VASP 6.6.1", "qualified_as": {"magnetic order": "undecided"}, "values": {"magnetic order": "ferromagnetic"}}, {"method": "revPBE, among collinear orders", "program": "our DFT code", "qualified_as": {"magnetic order": "undecided"}, "values": {"magnetic order": "ferromagnetic"}, "vCPU_hours": 0.28, "longest_run": "Our DFT code, revPBE single point (10 atoms, 484 k-points, spin-polarised): 19 s on 4 vCPUs (AMD EPYC)"}, {"method": "RPBE, among collinear orders", "program": "our DFT code", "qualified_as": {"magnetic order": "undecided"}, "values": {"magnetic order": "ferromagnetic"}, "vCPU_hours": 0.33, "longest_run": "Our DFT code, RPBE single point with band energies (5 atoms, 968 k-points, bands at 237 k-points, spin-polarised): 22 s on 16 vCPUs (Intel Xeon)"}], "GGAs with dispersion forces": [{"method": "BEEF-vdW, among collinear orders", "program": "VASP 6.6.1", "qualified_as": {"magnetic order": "undecided"}, "values": {"magnetic order": "ferromagnetic"}}, {"method": "optB86b-vdW, among collinear orders", "program": "VASP 6.6.1", "qualified_as": {"magnetic order": "undecided"}, "values": {"magnetic order": "ferromagnetic"}}, {"method": "optB88-vdW, among collinear orders", "program": "VASP 6.6.1", "qualified_as": {"magnetic order": "undecided"}, "values": {"magnetic order": "ferromagnetic"}}, {"method": "PBE+D3, among collinear orders", "program": "our DFT code", "values": {"magnetic order": "ferromagnetic"}, "vCPU_hours": 0.38, "longest_run": "Our DFT code, PBE+D3 single point (5 atoms, 1,176 k-points, spin-polarised): 14 s on 4 vCPUs (AMD EPYC)"}, {"method": "rev-vdW-DF2, among collinear orders", "program": "VASP 6.6.1", "qualified_as": {"magnetic order": "undecided"}, "values": {"magnetic order": "ferromagnetic"}}, {"method": "revPBE+D3, among collinear orders", "program": "our DFT code", "values": {"magnetic order": "ferromagnetic"}, "vCPU_hours": 0.42, "longest_run": "Our DFT code, revPBE+D3 single point (10 atoms, 256 k-points, spin-polarised, light settings): 17 s on 16 vCPUs (Intel Xeon)"}, {"method": "rVV10, among collinear orders", "program": "VASP 6.6.1", "qualified_as": {"magnetic order": "undecided"}, "values": {"magnetic order": "ferromagnetic"}}, {"method": "vdW-DF-cx, among collinear orders", "program": "VASP 6.6.1", "qualified_as": {"magnetic order": "undecided"}, "values": {"magnetic order": "ferromagnetic"}}, {"method": "vdW-DF2, among collinear orders", "program": "VASP 6.6.1", "qualified_as": {"magnetic order": "undecided"}, "values": {"magnetic order": "ferromagnetic"}}, {"method": "vdW-DF3-opt2, among collinear orders", "program": "VASP 6.6.1", "qualified_as": {"magnetic order": "undecided"}, "values": {"magnetic order": "ferromagnetic"}}], "meta-GGAs": [{"method": "LAK, among collinear orders", "program": "VASP 6.6.1", "qualified_as": {"magnetic order": "undecided"}, "values": {"magnetic order": "ferromagnetic"}}, {"method": "r²SCAN+D3, among collinear orders", "program": "our DFT code", "qualified_as": {"magnetic order": "undecided"}, "values": {"magnetic order": "ferromagnetic"}, "vCPU_hours": 0.55, "longest_run": "Our DFT code, r²SCAN+D3 single point with band energies (5 atoms, 1,176 k-points, bands at 824 k-points, spin-polarised): 27 s on 16 vCPUs (AMD EPYC)"}, {"method": "r²SCAN+D4, among collinear orders", "program": "our DFT code", "qualified_as": {"magnetic order": "undecided"}, "values": {"magnetic order": "ferromagnetic"}, "vCPU_hours": 0.65, "longest_run": "Our DFT code, r²SCAN+D4 single point with band energies (5 atoms, 1,176 k-points, bands at 824 k-points, spin-polarised): 34 s on 16 vCPUs (AMD EPYC)"}, {"method": "r²SCAN+rVV10, among collinear orders", "program": "our DFT code", "qualified_as": {"magnetic order": "undecided"}, "values": {"magnetic order": "ferromagnetic"}, "vCPU_hours": 0.67, "longest_run": "Our DFT code, r²SCAN+rVV10 single point with band energies (5 atoms, 1,176 k-points, bands at 824 k-points, spin-polarised): 24 s on 16 vCPUs (AMD EPYC)"}, {"method": "r²SCAN, among collinear orders", "program": "our DFT code", "qualified_as": {"magnetic order": "undecided"}, "values": {"magnetic order": "ferromagnetic"}, "vCPU_hours": 0.54, "longest_run": "Our DFT code, r²SCAN single point (5 atoms, 972 k-points, spin-polarised): 32 s on 4 vCPUs (Intel Xeon)"}, {"method": "r²SCAN, among collinear orders", "program": "VASP 6.6.1", "qualified_as": {"magnetic order": "undecided"}, "values": {"magnetic order": "ferromagnetic"}}], "hybrid functionals": [{"method": "B3LYP, among a few collinear orders from r²SCAN's search", "program": "our DFT code", "qualified_as": {"magnetic order": "undecided"}, "values": {"magnetic order": "ferromagnetic"}, "vCPU_hours": 3.7, "longest_run": "Our DFT code, B3LYP relaxation (10 atoms, 72 k-points, spin-polarised, 6 steps): 4.8 min on 16 vCPUs (Intel Xeon)"}, {"method": "HSE06+D3, among a few collinear orders from r²SCAN's search", "program": "our DFT code", "qualified_as": {"magnetic order": "undecided"}, "values": {"magnetic order": "ferromagnetic"}, "vCPU_hours": 3.2, "longest_run": "Our DFT code, HSE06+D3 relaxation (10 atoms, 72 k-points, spin-polarised, 5 steps): 3.6 min on 16 vCPUs (Intel Xeon)"}, {"method": "HSE06, among a few collinear orders from r²SCAN's search", "program": "our DFT code", "qualified_as": {"magnetic order": "undecided"}, "values": {"magnetic order": "ferromagnetic"}, "vCPU_hours": 2.5, "longest_run": "Our DFT code, HSE06 relaxation (10 atoms, 72 k-points, spin-polarised, 5 steps): 85 s on 16 vCPUs (AMD EPYC)"}, {"method": "HSEsol, among a few collinear orders from r²SCAN's search", "program": "our DFT code", "qualified_as": {"magnetic order": "undecided"}, "values": {"magnetic order": "ferromagnetic"}, "vCPU_hours": 5.6, "longest_run": "Our DFT code, HSEsol relaxation (10 atoms, 72 k-points, spin-polarised, 5 steps): 5.0 min on 16 vCPUs (AMD EPYC)"}, {"method": "PBE0, among a few collinear orders from r²SCAN's search", "program": "our DFT code", "qualified_as": {"magnetic order": "undecided"}, "values": {"magnetic order": "ferromagnetic"}, "vCPU_hours": 2.6, "longest_run": "Our DFT code, PBE0 single point (10 atoms, 72 k-points, spin-polarised): 2.5 min on 16 vCPUs (AMD EPYC)"}, {"method": "r²SCAN0, among a few collinear orders from r²SCAN's search", "program": "our DFT code", "qualified_as": {"magnetic order": "undecided"}, "values": {"magnetic order": "ferromagnetic"}, "vCPU_hours": 3.2, "longest_run": "Our DFT code, r²SCAN0 relaxation (5 atoms, 144 k-points, spin-polarised, 5 steps): 2.9 min on 16 vCPUs (Intel Xeon)"}, {"method": "r²SCANh, among a few collinear orders from r²SCAN's search", "program": "our DFT code", "qualified_as": {"magnetic order": "undecided"}, "values": {"magnetic order": "ferromagnetic"}, "vCPU_hours": 3.1, "longest_run": "Our DFT code, r²SCANh single point (10 atoms, 72 k-points, spin-polarised): 1.8 min on 16 vCPUs (AMD EPYC)"}]}, "without_a_value": [{"methods": ["r²SCAN in ABINIT"], "why": "It gave no result. The electrons did not reach self-consistency."}, {"methods": ["SCAN in VASP"], "why": "Our set-up doesn't run it."}, {"methods": ["revTPSS in VASP"], "why": "Our set-up doesn't run it."}, {"methods": ["MS2 in VASP"], "why": "Our set-up doesn't run it."}, {"methods": ["r²SCAN-L in VASP"], "why": "Our set-up doesn't run it."}, {"methods": ["OFR2 in VASP"], "why": "Our set-up doesn't run it."}]}